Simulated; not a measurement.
{"formula": "Ca(OH)2", "space_group": "P-3m1", "property": "heat capacity and entropy", "units": {"heat capacity": "J/(K·mol of atoms)", "standard entropy": "J/(K·mol of atoms)"}, "notes": ["A measured heat capacity is at constant pressure, and so tends to lie above one at constant volume. It also includes any share of the spins and of the conduction electrons.", "A measured entropy includes any share of the spins and of the conduction electrons, and what expansion adds, which a value at a fixed volume leaves out.", "The starting structure is a measured one from the Crystallography Open Database, with 5 atoms in the primitive cell.", "A method without structure_from relaxed the crystal itself. Its time sums all of its runs on this crystal, with any search of magnetic orders. A method with structure_from starts from that ground state, whose runs its time leaves out, and so does one with relaxed_again_from, which then relaxes the crystal by its own method. Runs on elements and free atoms, which many crystals share, are mostly left out too. Machines differ, so like runs' times can differ severalfold. K-points are counted before symmetry."], "measured": [{"quantity": "heat capacity", "value": 17.5, "conditions": "at 298 K, from a thermochemical table", "source": "quoted by the CRC Handbook of Chemistry and Physics, 2000"}, {"quantity": "standard entropy", "value": 16.68, "conditions": "at 298 K, from a thermochemical table", "source": "quoted by the CRC Handbook of Chemistry and Physics, 2000"}], "calculated": {"learned potentials": [{"method": "PET-MAD", "program": "the learned potential PET-MAD", "relaxed_again_from": "r²SCAN+rVV10", "calculation": "harmonic phonons in a learned potential", "qualified_as": {"heat capacity": "harmonic, at constant volume, on a structure that the potential relaxed and DFT didn't, at 298 K", "standard entropy": "harmonic, on a structure that the potential relaxed and DFT didn't, at 298 K"}, "notes": ["PET-MAD learned no dispersion forces, so the low modes that move whole layers, chains or molecules are unsure."], "values": {"heat capacity": 16.7, "standard entropy": 16.4}, "minus_measured": {"heat capacity": -0.8, "standard entropy": -0.3}, "vCPU_hours": 0.027, "longest_run": "phonopy, phonon spectrum and thermal properties from given force constants (5 atoms): 2 s on 4 vCPUs (AMD EPYC)"}, {"method": "PET-OMat", "program": "the learned potential PET-OMat", "relaxed_again_from": "r²SCAN+rVV10", "calculation": "harmonic phonons in a learned potential", "qualified_as": {"heat capacity": "harmonic, at constant volume, on a structure that the potential relaxed and DFT didn't, at 298 K", "standard entropy": "harmonic, on a structure that the potential relaxed and DFT didn't, at 298 K"}, "notes": ["PET-OMat learned no dispersion forces, so the low modes that move whole layers, chains or molecules are unsure."], "values": {"heat capacity": 16.9, "standard entropy": 17.1}, "minus_measured": {"heat capacity": -0.6, "standard entropy": 0.4}, "vCPU_hours": 0.022, "longest_run": "phonopy, phonon spectrum and thermal properties from given force constants (5 atoms): 3 s on 4 vCPUs (AMD EPYC)"}]}, "without_a_value": [{"methods": ["quasi-harmonic phonons (functional: r2SCAN, axes: True)"], "why": "It ran, and gave no value of this that we count. Its report says: The expansion isn't settled, since at the volume that the crystal has at rest there is an imaginary mode of 30i cm⁻¹ at K, which has 55% of its kinetic energy on H."}, {"methods": ["quasi-harmonic phonons (functional: PBEsol, axes: True)"], "why": "Our set-up doesn't run it: A crystal of layers, chains or molecules needs r2SCAN for its expansion, since that comes with the dispersion that holds them together."}, {"methods": ["quasi-harmonic phonons in a learned potential (potential: PET-MAD)", "quasi-harmonic phonons in a learned potential (potential: PET-OMAD)", "quasi-harmonic phonons in a learned potential (potential: PET-OMat)"], "why": "Our set-up doesn't run it: These potentials have no dispersion, so they give no expansion for a crystal of layers, chains or molecules."}, {"methods": ["harmonic phonons (functional: r2SCAN)"], "why": "It ran, and gave no value of this that we count. Its report says: Stability: not settled. The lowest mode is 56i cm⁻¹ at K. That is within the calculation's noise of zero."}, {"methods": ["harmonic phonons (functional: PBEsol)"], "why": "It ran, and gave no value of this that we count. Its report says: The crystal was first relaxed again in that method, from 10.50 to 10.47 Å³ per atom. That method has no dispersion forces, so the low modes that move whole layers, chains or molecules are unsure."}, {"methods": ["harmonic phonons in a learned potential (potential: PET-OMAD)"], "why": "It ran, and gave no value of this that we count. Its report says: PET-OMAD learned no dispersion forces, so the low modes that move whole layers, chains or molecules are unsure."}]}